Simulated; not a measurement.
{"formula": "LaS", "space_group": "Fm-3m", "property": "formation and cohesive energy", "units": {"formation energy": "eV per atom", "cohesive energy": "eV per atom"}, "notes": ["A measured enthalpy of formation is usually for about 298 K, and from the elements in their standard states. It includes zero-point motion and the heat that the compound and its elements take up from 0 K, which a calculated formation energy leaves out.", "The measured volume is a single paper's, mostly at room temperature, and other papers' can differ from it by 1 or 2%.", "The starting structure is a measured one from the Crystallography Open Database, with 2 atoms in the primitive cell.", "A method without structure_from relaxed the crystal itself. Its time sums all of its runs on this crystal, with any search of magnetic orders. A method with structure_from starts from that ground state, whose runs its time leaves out, and so does one with relaxed_again_from, which then relaxes the crystal by its own method. Runs on elements and free atoms, which many crystals share, are mostly left out too. Machines differ, so like runs' times can differ severalfold. K-points are counted before symmetry."], "measured": [{"quantity": "enthalpy of formation", "value": -2.36, "conditions": "at 298 K, taken here to be of the form with space group Fm-3m", "source": "quoted by Stevanović et al., Physical Review B, 2012"}, {"quantity": "cohesive energy", "value": 6.03, "conditions": "as an enthalpy, which we made from the first enthalpy of formation above and the elements' measured enthalpies of atomisation at 298 K", "source": "for the elements, Li, A Compendium of Geochemistry, 2000, Table I-2, mostly from the NBS tables of 1982; Cox et al., CODATA Key Values for Thermodynamics, 1989", "remark": "Vibrations, and the free atoms' spin–orbit coupling, usually put such a value below the cohesive energy that is calculated without them, most of all with light or with heavy elements."}], "calculated": {"learned potentials": [{"method": "MACE-MPA-0 (a learned potential that was trained on PBE), at its own relaxed structure and not DFT's", "program": "UPET 0.3.1; MACE 0.3.16; ASE 3.30", "values": {"formation energy": -2.174}, "minus_measured": {"formation energy": 0.186}, "vCPU_hours": 0.4, "longest_run": "The learned potentials MACE-MPA-0, PET-MAD, PET-OMat and PET-OMATPES, relaxation in each (32 atoms): 1.9 min on 4 vCPUs (AMD EPYC)", "time_is_shared_with": ["PET-MAD", "PET-OMATPES", "PET-OMat"]}, {"method": "PET-MAD (a learned potential that was trained on r²SCAN), at its own relaxed structure and not DFT's", "program": "UPET 0.3.1; MACE 0.3.16; ASE 3.30", "values": {"formation energy": -2.418}, "minus_measured": {"formation energy": -0.058}, "vCPU_hours": 0.4, "longest_run": "The learned potentials MACE-MPA-0, PET-MAD, PET-OMat and PET-OMATPES, relaxation in each (32 atoms): 1.9 min on 4 vCPUs (AMD EPYC)", "time_is_shared_with": ["PET-OMATPES", "PET-OMat", "MACE-MPA-0"]}, {"method": "PET-OMat (a learned potential that was trained on PBE), at its own relaxed structure and not DFT's", "program": "UPET 0.3.1; MACE 0.3.16; ASE 3.30", "values": {"formation energy": -2.156}, "minus_measured": {"formation energy": 0.204}, "vCPU_hours": 0.4, "longest_run": "The learned potentials MACE-MPA-0, PET-MAD, PET-OMat and PET-OMATPES, relaxation in each (32 atoms): 1.9 min on 4 vCPUs (AMD EPYC)", "time_is_shared_with": ["PET-MAD", "PET-OMATPES", "MACE-MPA-0"]}, {"method": "PET-OMATPES (a learned potential that was trained on r²SCAN), at its own relaxed structure and not DFT's", "program": "UPET 0.3.1; MACE 0.3.16; ASE 3.30", "values": {"formation energy": -2.435}, "minus_measured": {"formation energy": -0.075}, "vCPU_hours": 0.4, "longest_run": "The learned potentials MACE-MPA-0, PET-MAD, PET-OMat and PET-OMATPES, relaxation in each (32 atoms): 1.9 min on 4 vCPUs (AMD EPYC)", "time_is_shared_with": ["PET-MAD", "PET-OMat", "MACE-MPA-0"]}], "the local density approximation": [{"method": "LDA", "program": "our DFT code", "notes": ["Its PAW files were made for PBE, and in tests two programs' LDA formation energies typically differed by 0.01 eV per atom, and by 0.02 in oxides."], "values": {"formation energy": -2.293}, "minus_measured": {"formation energy": 0.067}, "volume_above_measured_percent": -4.4, "vCPU_hours": 0.044, "longest_run": "Our DFT code, LDA relaxation (2 atoms, 16×16×16 k-mesh, 4 steps): 16 s on 4 vCPUs (Intel Xeon)"}], "GGAs": [{"method": "BLYP", "program": "our DFT code", "values": {"formation energy": -2.185}, "minus_measured": {"formation energy": 0.175}, "volume_above_measured_percent": 7.2, "vCPU_hours": 0.033, "longest_run": "Our DFT code, BLYP relaxation (2 atoms, 12×12×12 k-mesh, 5 steps): 13 s on 4 vCPUs (Intel Xeon)"}, {"method": "PBE", "program": "VASP 6.6.1", "values": {"formation energy": -2.169}, "minus_measured": {"formation energy": 0.191}, "volume_above_measured_percent": 1.4}, {"method": "PBE", "program": "our DFT code", "values": {"formation energy": -2.173}, "minus_measured": {"formation energy": 0.187}, "volume_above_measured_percent": 1.4, "vCPU_hours": 0.024, "longest_run": "Our DFT code, PBE single point (2 atoms, 6×6×6 k-mesh, spin-polarised): 5 s on 4 vCPUs (Intel Xeon)"}, {"method": "PBEsol", "program": "our DFT code", "values": {"formation energy": -2.243}, "minus_measured": {"formation energy": 0.117}, "volume_above_measured_percent": -2.5, "vCPU_hours": 0.034, "longest_run": "Our DFT code, PBEsol relaxation (2 atoms, 16×16×16 k-mesh, 4 steps): 17 s on 4 vCPUs (Intel Xeon)"}, {"method": "PBEsol", "program": "VASP 6.6.1", "values": {"formation energy": -2.239}, "minus_measured": {"formation energy": 0.121}, "volume_above_measured_percent": -2.5}, {"method": "revPBE", "program": "our DFT code", "values": {"formation energy": -2.093}, "minus_measured": {"formation energy": 0.267}, "volume_above_measured_percent": 3.2, "vCPU_hours": 0.024, "longest_run": "Our DFT code, revPBE relaxation (2 atoms, 16×16×16 k-mesh, 4 steps): 6 s on 4 vCPUs (Intel Xeon)"}, {"method": "RPBE", "program": "our DFT code", "values": {"formation energy": -2.075}, "minus_measured": {"formation energy": 0.285}, "volume_above_measured_percent": 3.9, "vCPU_hours": 0.023, "longest_run": "Our DFT code, RPBE relaxation (2 atoms, 12×12×12 k-mesh, 5 steps): 5 s on 4 vCPUs (Intel Xeon)"}], "GGAs with dispersion forces": [{"method": "BEEF-vdW", "program": "VASP 6.6.1", "values": {"formation energy": -2.184}, "minus_measured": {"formation energy": 0.176}, "volume_above_measured_percent": 2.8}, {"method": "optB86b-vdW", "program": "VASP 6.6.1", "values": {"formation energy": -2.282}, "minus_measured": {"formation energy": 0.078}, "volume_above_measured_percent": -0.5}, {"method": "optB88-vdW", "program": "VASP 6.6.1", "values": {"formation energy": -2.311}, "minus_measured": {"formation energy": 0.049}, "volume_above_measured_percent": 1.3}, {"method": "PBE+D3", "program": "our DFT code", "values": {"formation energy": -2.27}, "minus_measured": {"formation energy": 0.09}, "volume_above_measured_percent": -1.9, "vCPU_hours": 0.036, "longest_run": "Our DFT code, PBE+D3 relaxation (2 atoms, 16×16×16 k-mesh, 4 steps): 16 s on 4 vCPUs (Intel Xeon)"}, {"method": "rev-vdW-DF2", "program": "VASP 6.6.1", "values": {"formation energy": -2.28}, "minus_measured": {"formation energy": 0.08}, "volume_above_measured_percent": -0.2}, {"method": "revPBE+D3", "program": "our DFT code", "values": {"formation energy": -2.294}, "minus_measured": {"formation energy": 0.066}, "volume_above_measured_percent": -3.1, "vCPU_hours": 0.03, "longest_run": "Our DFT code, revPBE+D3 relaxation (2 atoms, 12×12×12 k-mesh, 6 steps): 14 s on 4 vCPUs (Intel Xeon)"}, {"method": "rVV10", "program": "VASP 6.6.1", "values": {"formation energy": -2.231}, "minus_measured": {"formation energy": 0.129}, "volume_above_measured_percent": 3.7}, {"method": "vdW-DF-cx", "program": "VASP 6.6.1", "values": {"formation energy": -2.281}, "minus_measured": {"formation energy": 0.079}, "volume_above_measured_percent": -1.8}, {"method": "vdW-DF2", "program": "VASP 6.6.1", "values": {"formation energy": -2.264}, "minus_measured": {"formation energy": 0.096}, "volume_above_measured_percent": 9.7}, {"method": "vdW-DF3-opt2", "program": "VASP 6.6.1", "values": {"formation energy": -2.288}, "minus_measured": {"formation energy": 0.072}, "volume_above_measured_percent": -0.6}, {"method": "BEEF-vdW, with its ensemble's spread", "program": "VASP 6.6.1", "relaxed_again_from": "r²SCAN+rVV10", "uncertainty_of_the_calculation": {"formation energy": 0.16}, "values": {"formation energy": -2.184}, "minus_measured": {"formation energy": 0.176}}], "meta-GGAs": [{"method": "LAK", "program": "VASP 6.6.1", "values": {"formation energy": -2.334}, "minus_measured": {"formation energy": 0.026}, "volume_above_measured_percent": 6.0, "notes_on_the_results": {"notes": ["Its formation energy is from double hcp La (space group P6_3/mmc, antiferromagnetic in LAK, unlike the real metal) and orthorhombic S₈ (space group Fddd)."]}}, {"method": "MS2", "program": "VASP 6.6.1", "values": {"formation energy": -2.302}, "minus_measured": {"formation energy": 0.058}, "volume_above_measured_percent": -0.1}, {"method": "revTPSS", "program": "VASP 6.6.1", "notes": ["In our tests this functional took one or more elements, which it isn't run on, to energies that seem too low by over 0.1 eV per atom. A compound could do the same."], "values": {"formation energy": -2.267}, "minus_measured": {"formation energy": 0.093}, "volume_above_measured_percent": 0.4}, {"method": "r²SCAN", "program": "our DFT code", "values": {"formation energy": -2.435, "cohesive energy": 5.88}, "minus_measured": {"formation energy": -0.075, "cohesive energy": -0.15}, "volume_above_measured_percent": 1.8, "vCPU_hours": 0.037, "longest_run": "Our DFT code, r²SCAN single point (2 atoms, 10×10×10 k-mesh, spin-polarised, light settings): 9 s on 4 vCPUs (Intel Xeon)"}, {"method": "r²SCAN", "program": "VASP 6.6.1", "values": {"formation energy": -2.439, "cohesive energy": 5.87}, "minus_measured": {"formation energy": -0.079, "cohesive energy": -0.16}, "volume_above_measured_percent": 1.7}, {"method": "r²SCAN", "program": "ABINIT 10.8.3", "values": {"formation energy": -2.425}, "minus_measured": {"formation energy": -0.065}, "volume_above_measured_percent": 2.1}, {"method": "r²SCAN+D3", "program": "our DFT code", "values": {"formation energy": -2.476}, "minus_measured": {"formation energy": -0.116}, "volume_above_measured_percent": 0.3, "vCPU_hours": 0.029, "longest_run": "Our DFT code, r²SCAN+D3 relaxation (2 atoms, 12×12×12 k-mesh, 5 steps): 7 s on 4 vCPUs (Intel Xeon)"}, {"method": "r²SCAN+D4", "program": "our DFT code", "values": {"formation energy": -2.469}, "minus_measured": {"formation energy": -0.109}, "volume_above_measured_percent": 0.8, "vCPU_hours": 0.033, "longest_run": "Our DFT code, r²SCAN+D4 relaxation (2 atoms, 16×16×16 k-mesh, 4 steps): 9 s on 4 vCPUs (Intel Xeon)"}, {"method": "r²SCAN+rVV10", "program": "our DFT code", "values": {"formation energy": -2.466, "cohesive energy": 6.12}, "minus_measured": {"formation energy": -0.106, "cohesive energy": 0.09}, "volume_above_measured_percent": 0.6, "vCPU_hours": 0.051, "longest_run": "Our DFT code, r²SCAN+rVV10 single point (2 atoms, 10×10×10 k-mesh, spin-polarised, light settings): 12 s on 4 vCPUs (Intel Xeon)"}, {"method": "SCAN", "program": "VASP 6.6.1", "values": {"formation energy": -2.431}, "minus_measured": {"formation energy": -0.071}, "volume_above_measured_percent": 1.3}], "hybrid functionals": [{"method": "B3LYP", "program": "our DFT code", "values": {"formation energy": -2.346}, "minus_measured": {"formation energy": 0.014}, "volume_above_measured_percent": 4.9, "vCPU_hours": 0.89, "longest_run": "Our DFT code, B3LYP relaxation (2 atoms, 1,024 k-points, 5 steps): 3.0 min on 16 vCPUs (Intel Xeon)"}, {"method": "HSE06", "program": "our DFT code", "values": {"formation energy": -2.355}, "minus_measured": {"formation energy": 0.005}, "volume_above_measured_percent": 0.3, "vCPU_hours": 1.3, "longest_run": "Our DFT code, HSE06 relaxation (2 atoms, 1,024 k-points, 4 steps): 4.4 min on 16 vCPUs (Intel Xeon)"}, {"method": "HSE06+D3", "program": "our DFT code", "values": {"formation energy": -2.488}, "minus_measured": {"formation energy": -0.128}, "volume_above_measured_percent": -4.2, "vCPU_hours": 1.4, "longest_run": "Our DFT code, HSE06+D3 relaxation (2 atoms, 1,024 k-points, 5 steps): 4.8 min on 16 vCPUs (Intel Xeon)"}, {"method": "HSEsol", "program": "our DFT code", "values": {"formation energy": -2.416}, "minus_measured": {"formation energy": -0.056}, "volume_above_measured_percent": -2.1, "vCPU_hours": 1.6, "longest_run": "Our DFT code, HSEsol relaxation (2 atoms, 1,024 k-points, 5 steps): 5.6 min on 16 vCPUs (Intel Xeon)"}, {"method": "PBE0", "program": "our DFT code", "values": {"formation energy": -2.363}, "minus_measured": {"formation energy": -0.003}, "volume_above_measured_percent": 0.3, "vCPU_hours": 1.3, "longest_run": "Our DFT code, PBE0 relaxation (2 atoms, 1,024 k-points, 4 steps): 4.6 min on 16 vCPUs (Intel Xeon)"}, {"method": "r²SCAN0", "program": "our DFT code", "values": {"formation energy": -2.521}, "minus_measured": {"formation energy": -0.161}, "volume_above_measured_percent": 0.9, "vCPU_hours": 0.8, "longest_run": "Our DFT code, r²SCAN0 relaxation (2 atoms, 1,024 k-points, 4 steps): 2.6 min on 16 vCPUs (Intel Xeon)"}, {"method": "r²SCANh", "program": "our DFT code", "values": {"formation energy": -2.471}, "minus_measured": {"formation energy": -0.111}, "volume_above_measured_percent": 1.4, "vCPU_hours": 1.3, "longest_run": "Our DFT code, r²SCANh relaxation (2 atoms, 1,024 k-points, 4 steps): 4.6 min on 16 vCPUs (Intel Xeon)"}], "the RPA": [{"method": "RPA", "program": "VASP 6.6.1", "structure_from": "r²SCAN+rVV10", "uncertainty_of_the_calculation": {"formation energy": 0.03}, "notes": ["The RPA's orbitals, r²SCAN's and not PBEsol's, were chosen here partly because they matched measured energies and volumes slightly better, in tests that may have included this crystal."], "values": {"formation energy": -2.31}, "minus_measured": {"formation energy": 0.05}}]}, "without_a_value": [{"methods": ["HSE06 in VASP"], "why": "It gave no result. The electrons did not reach self-consistency."}, {"methods": ["AM05 in VASP"], "why": "It ran, and gave no value of this that we count. Its report says: Elemental S couldn't be calculated in AM05, so there is no formation energy."}, {"methods": ["r²SCAN-L in VASP"], "why": "Our set-up doesn't run it."}, {"methods": ["OFR2 in VASP"], "why": "Our set-up doesn't run it."}, {"methods": ["AFQMC on cohesion"], "why": "Our set-up doesn't run it: AFQMC isn't set up for La, for want of an atomic dataset with which its Hartree–Fock and RPA parts are known to be sound."}, {"methods": ["diffusion Monte Carlo on cohesion"], "why": "Our set-up doesn't run it: As it's set up here, diffusion Monte Carlo takes only an insulator without moments, and this crystal isn't one."}]}